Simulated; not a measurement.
{"formula": "LiIO3", "space_group": "P6_3", "property": "cell", "units": {"volume": "Å³ per atom", "a": "Å", "c": "Å"}, "notes": ["The measured volume is a single paper's, mostly at room temperature, and other papers' can differ from it by 1 or 2%.", "A calculated cell leaves out zero-point and thermal expansion, unless its method names them.", "The starting structure is a measured one from the Crystallography Open Database, with 10 atoms in the primitive cell.", "A method without structure_from relaxed the crystal itself. Its time sums all of its runs on this crystal, with any search of magnetic orders. A method with structure_from starts from that ground state, whose runs its time leaves out, and so does one with relaxed_again_from, which then relaxes the crystal by its own method. Runs on elements and free atoms, which many crystals share, are mostly left out too. Machines differ, so like runs' times can differ severalfold. K-points are counted before symmetry."], "measured": [{"quantity": "volume", "value": 13.44, "conditions": "at an unlisted temperature", "source": "Acta Crystallographica 21, 841, 1966; COD 2310421"}, {"quantity": "a", "value": 5.478, "conditions": "at an unlisted temperature", "source": "Acta Crystallographica 21, 841, 1966; COD 2310421"}, {"quantity": "c", "value": 5.17, "conditions": "at an unlisted temperature", "source": "Acta Crystallographica 21, 841, 1966; COD 2310421"}], "calculated": {"the local density approximation": [{"method": "LDA", "program": "dft", "values": {"volume": 11.99, "a": 5.317, "c": 4.899}, "minus_measured": {"volume": -1.45, "a": -0.161, "c": -0.271}, "volume_above_measured_percent": -10.7, "vCPU_hours": 0.077, "longest_run": "LDA relaxation (10 atoms, 5×5×5 k-mesh, 9 steps): 23 s on 4 vCPUs (Intel Xeon)"}], "GGAs": [{"method": "BLYP", "program": "dft", "values": {"volume": 14.93, "a": 5.622, "c": 5.454}, "minus_measured": {"volume": 1.49, "a": 0.144, "c": 0.284}, "volume_above_measured_percent": 11.1, "vCPU_hours": 0.093, "longest_run": "BLYP relaxation (10 atoms, 5×5×5 k-mesh, 13 steps): 37 s on 4 vCPUs (Intel Xeon)"}, {"method": "PBE", "program": "dft", "values": {"volume": 14.08, "a": 5.535, "c": 5.305}, "minus_measured": {"volume": 0.64, "a": 0.057, "c": 0.135}, "volume_above_measured_percent": 4.8, "vCPU_hours": 0.064, "longest_run": "PBE relaxation (10 atoms, 5×5×5 k-mesh, 9 steps): 24 s on 4 vCPUs (Intel Xeon)"}, {"method": "PBEsol", "program": "dft", "values": {"volume": 12.91, "a": 5.414, "c": 5.086}, "minus_measured": {"volume": -0.53, "a": -0.064, "c": -0.084}, "volume_above_measured_percent": -3.9, "vCPU_hours": 0.064, "longest_run": "PBEsol relaxation (10 atoms, 5×5×5 k-mesh, 6 steps): 17 s on 4 vCPUs (Intel Xeon)"}, {"method": "revPBE", "program": "dft", "values": {"volume": 15.55, "a": 5.677, "c": 5.572}, "minus_measured": {"volume": 2.11, "a": 0.199, "c": 0.402}, "volume_above_measured_percent": 15.8, "vCPU_hours": 0.092, "longest_run": "revPBE relaxation (10 atoms, 5×5×5 k-mesh, 13 steps): 39 s on 4 vCPUs (Intel Xeon)"}, {"method": "RPBE", "program": "dft", "values": {"volume": 16.04, "a": 5.723, "c": 5.656}, "minus_measured": {"volume": 2.6, "a": 0.245, "c": 0.486}, "volume_above_measured_percent": 19.4, "vCPU_hours": 0.093, "longest_run": "RPBE relaxation (10 atoms, 5×5×5 k-mesh, 13 steps): 40 s on 4 vCPUs (Intel Xeon)"}], "GGAs with dispersion forces": [{"method": "PBE+D3", "program": "dft", "values": {"volume": 13.08, "a": 5.439, "c": 5.105}, "minus_measured": {"volume": -0.36, "a": -0.039, "c": -0.065}, "volume_above_measured_percent": -2.7, "vCPU_hours": 0.066, "longest_run": "PBE+D3 relaxation (10 atoms, 5×5×5 k-mesh, 7 steps): 20 s on 4 vCPUs (Intel Xeon)"}, {"method": "revPBE+D3", "program": "dft", "values": {"volume": 13.04, "a": 5.443, "c": 5.082}, "minus_measured": {"volume": -0.4, "a": -0.035, "c": -0.088}, "volume_above_measured_percent": -3.0, "vCPU_hours": 0.069, "longest_run": "revPBE+D3 relaxation (10 atoms, 5×5×5 k-mesh, 7 steps): 19 s on 4 vCPUs (Intel Xeon)"}], "meta-GGAs": [{"method": "r²SCAN", "program": "dft", "values": {"volume": 13.36, "a": 5.476, "c": 5.144}, "minus_measured": {"volume": -0.08, "a": -0.002, "c": -0.026}, "volume_above_measured_percent": -0.6, "vCPU_hours": 0.072, "H100_GPU_hours": 0.0012, "longest_run": "r²SCAN single point (10 atoms, 5×5×5 k-mesh, spin-polarised): 22 s on 4 vCPUs (Intel Xeon 6975P-C)"}, {"method": "r²SCAN+D3", "program": "dft", "values": {"volume": 12.97, "a": 5.438, "c": 5.063}, "minus_measured": {"volume": -0.47, "a": -0.04, "c": -0.107}, "volume_above_measured_percent": -3.5, "vCPU_hours": 0.097, "longest_run": "r²SCAN+D3 relaxation (10 atoms, 5×5×5 k-mesh, 6 steps): 26 s on 4 vCPUs (Intel Xeon)"}, {"method": "r²SCAN+D4", "program": "dft", "values": {"volume": 13.06, "a": 5.446, "c": 5.084}, "minus_measured": {"volume": -0.38, "a": -0.032, "c": -0.086}, "volume_above_measured_percent": -2.8, "vCPU_hours": 0.094, "longest_run": "r²SCAN+D4 relaxation (10 atoms, 5×5×5 k-mesh, 6 steps): 24 s on 4 vCPUs (Intel Xeon)"}, {"method": "r²SCAN+rVV10", "program": "dft", "values": {"volume": 12.92, "a": 5.436, "c": 5.05}, "minus_measured": {"volume": -0.52, "a": -0.042, "c": -0.12}, "volume_above_measured_percent": -3.8, "vCPU_hours": 0.15, "longest_run": "r²SCAN+rVV10 relaxation (10 atoms, 5×5×5 k-mesh, 6 steps): 44 s on 4 vCPUs (Intel Xeon)"}], "hybrid functionals": [{"method": "B3LYP", "program": "dft", "values": {"volume": 14.17, "a": 5.548, "c": 5.315}, "minus_measured": {"volume": 0.73, "a": 0.07, "c": 0.145}, "volume_above_measured_percent": 5.5, "vCPU_hours": 1.1, "H100_GPU_hours": 0.0012, "longest_run": "B3LYP relaxation (10 atoms, 3×3×3 k-mesh, 9 steps): 3.4 min on 16 vCPUs (AMD EPYC)"}, {"method": "HSE06", "program": "dft", "values": {"volume": 13.6, "a": 5.49, "c": 5.211}, "minus_measured": {"volume": 0.16, "a": 0.012, "c": 0.041}, "volume_above_measured_percent": 1.2, "vCPU_hours": 0.6, "H100_GPU_hours": 0.0012, "longest_run": "HSE06 single point with band energies (10 atoms, 36 k-points, bands at 3 k-points): 44 s on 16 vCPUs (Intel Xeon)"}, {"method": "HSE06+D3", "program": "dft", "values": {"volume": 12.59, "a": 5.392, "c": 5.001}, "minus_measured": {"volume": -0.85, "a": -0.086, "c": -0.169}, "volume_above_measured_percent": -6.3, "vCPU_hours": 0.47, "longest_run": "r²SCAN+rVV10 relaxation (10 atoms, 5×5×5 k-mesh, 6 steps): 44 s on 4 vCPUs (Intel Xeon)"}, {"method": "HSEsol", "program": "dft", "values": {"volume": 12.75, "a": 5.401, "c": 5.044}, "minus_measured": {"volume": -0.69, "a": -0.077, "c": -0.126}, "volume_above_measured_percent": -5.1, "vCPU_hours": 0.31, "H100_GPU_hours": 0.0012, "longest_run": "HSEsol relaxation (10 atoms, 3×3×3 k-mesh, 6 steps): 33 s on 16 vCPUs (AMD EPYC)"}, {"method": "PBE0", "program": "dft", "values": {"volume": 13.55, "a": 5.485, "c": 5.199}, "minus_measured": {"volume": 0.11, "a": 0.007, "c": 0.029}, "volume_above_measured_percent": 0.8, "vCPU_hours": 0.53, "H100_GPU_hours": 0.0012, "longest_run": "PBE0 relaxation (10 atoms, 3×3×3 k-mesh, 7 steps): 66 s on 16 vCPUs (AMD EPYC)"}, {"method": "r²SCAN0", "program": "dft", "values": {"volume": 13.1, "a": 5.449, "c": 5.092}, "minus_measured": {"volume": -0.34, "a": -0.029, "c": -0.078}, "volume_above_measured_percent": -2.5, "vCPU_hours": 0.57, "H100_GPU_hours": 0.0012, "longest_run": "r²SCAN0 single point with band energies (10 atoms, 4×4×4 k-mesh, bands at 4 k-points): 63 s on 16 vCPUs (Intel Xeon)"}, {"method": "r²SCANh", "program": "dft", "values": {"volume": 13.24, "a": 5.464, "c": 5.122}, "minus_measured": {"volume": -0.2, "a": -0.014, "c": -0.048}, "volume_above_measured_percent": -1.4, "vCPU_hours": 0.61, "H100_GPU_hours": 0.0012, "longest_run": "r²SCANh relaxation (10 atoms, 3×3×3 k-mesh, 5 steps): 96 s on 16 vCPUs (Intel Xeon)"}]}}